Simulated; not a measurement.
{"formula": "ZrB2", "space_group": "P6/mmm", "property": "sound and Debye temperature", "units": {"Debye temperature": "K"}, "notes": ["The starting structure is a measured one from the Crystallography Open Database, with 3 atoms in the primitive cell.", "A method without structure_from relaxed the crystal itself. Its time sums all of its runs on this crystal, with any search of magnetic orders. A method with structure_from starts from that ground state, whose runs its time leaves out, and so does one with relaxed_again_from, which then relaxes the crystal by its own method. Runs on elements and free atoms, which many crystals share, are mostly left out too. Machines differ, so like runs' times can differ severalfold. K-points are counted before symmetry."], "notes_on_several_methods": [{"methods": ["B3LYP, from the polycrystal's moduli", "PBE0, from the polycrystal's moduli", "r²SCAN0, from the polycrystal's moduli", "r²SCANh, from the polycrystal's moduli"], "note": "With unscreened exchange a metal's shear constants may be further off."}, {"methods": ["B3LYP, from the polycrystal's moduli", "HSEsol, from the polycrystal's moduli", "PBE0, from the polycrystal's moduli", "r²SCAN0, from the polycrystal's moduli", "r²SCANh, from the polycrystal's moduli"], "note": "Those differ slightly, which adds to the error of any difference between the runs, and can by itself fail a check."}], "caution": "Some of these results are doubtful; see the notes after them.", "measured": [{"quantity": "Debye temperature", "value": 910, "source": "quoted by Maździarz et al., Materials, 2020"}], "calculated": {"hybrid functionals": [{"method": "B3LYP, from the polycrystal's moduli", "program": "dft", "structure_from": "B3LYP", "calculation": "small strains in a hybrid", "notes": ["The DFT code strained the relaxed crystal in B3LYP. Its stresses are corrected for a coarse k-mesh by runs of r²SCAN."], "values": {"Debye temperature": 926}, "minus_measured": {"Debye temperature": 16}, "vCPU_hours": 2.6, "longest_run": "B3LYP relaxation in a fixed cell for the elastic constants (3 atoms, 900 k-points, 3 steps): 1.9 min on 16 vCPUs (Intel Xeon)", "notes_on_the_results": {"notes": ["With 1,210 k-points on the coarse mesh in place of 900, the bulk and shear moduli are 238 and 228 GPa, and single strains' stiffnesses move by up to 2%."]}}, {"method": "HSE06+D3, from the polycrystal's moduli", "program": "dft", "structure_from": "HSE06+D3", "calculation": "small strains in HSE06", "notes": ["The DFT code strained the relaxed crystal in HSE06+D3. Its stresses are corrected for a coarse k-mesh by runs of r²SCAN+rVV10."], "values": {"Debye temperature": 1000}, "minus_measured": {"Debye temperature": 90}, "vCPU_hours": 2.8, "longest_run": "HSE06+D3 relaxation in a fixed cell for the elastic constants (3 atoms, 900 k-points, 3 steps): 3.8 min on 16 vCPUs (Intel Xeon)", "notes_on_the_results": {"notes": ["With 1,210 k-points on the coarse mesh in place of 900, the bulk and shear moduli are 268 and 274 GPa, and single strains' stiffnesses move by up to 1%."]}}, {"method": "HSE06, from the polycrystal's moduli", "program": "dft", "structure_from": "HSE06", "calculation": "small strains in HSE06", "notes": ["The DFT code strained the relaxed crystal in HSE06. Its stresses are corrected for a coarse k-mesh by runs of r²SCAN."], "values": {"Debye temperature": 967}, "minus_measured": {"Debye temperature": 57}, "vCPU_hours": 2.3, "longest_run": "HSE06 relaxation in a fixed cell for the elastic constants (3 atoms, 900 k-points, 3 steps): 2.0 min on 16 vCPUs (Intel Xeon)", "notes_on_the_results": {"notes": ["With 1,210 k-points on the coarse mesh in place of 900, the bulk and shear moduli are 253 and 252 GPa, and single strains' stiffnesses move by up to 1%."]}}, {"method": "HSEsol, from the polycrystal's moduli", "program": "dft", "structure_from": "HSEsol", "calculation": "small strains in a hybrid", "notes": ["The DFT code strained the relaxed crystal in HSEsol. Its stresses are corrected for a coarse k-mesh by runs of r²SCAN."], "values": {"Debye temperature": 980}, "minus_measured": {"Debye temperature": 70}, "vCPU_hours": 3.1, "longest_run": "HSEsol relaxation in a fixed cell for the elastic constants (3 atoms, 900 k-points, 3 steps): 3.5 min on 16 vCPUs (Intel Xeon)", "notes_on_the_results": {"notes": ["With 1,210 k-points on the coarse mesh in place of 900, the bulk and shear moduli are 261 and 260 GPa, and single strains' stiffnesses move by up to 1%."]}}, {"method": "PBE0, from the polycrystal's moduli", "program": "dft", "structure_from": "PBE0", "calculation": "small strains in a hybrid", "notes": ["The DFT code strained the relaxed crystal in PBE0. Its stresses are corrected for a coarse k-mesh by runs of r²SCAN."], "values": {"Debye temperature": 976}, "minus_measured": {"Debye temperature": 66}, "vCPU_hours": 2.9, "longest_run": "PBE0 relaxation in a fixed cell for the elastic constants (3 atoms, 900 k-points, 3 steps): 2.7 min on 16 vCPUs (AMD EPYC)", "notes_on_the_results": {"notes": ["With 1,210 k-points on the coarse mesh in place of 900, the bulk and shear moduli are 254 and 255 GPa, and single strains' stiffnesses move by up to 2%."]}}, {"method": "r²SCAN0, from the polycrystal's moduli", "program": "dft", "structure_from": "r²SCAN0", "calculation": "small strains in a hybrid", "notes": ["The DFT code strained the relaxed crystal in r²SCAN0. Its stresses are corrected for a coarse k-mesh by runs of r²SCAN."], "values": {"Debye temperature": 980}, "minus_measured": {"Debye temperature": 70}, "vCPU_hours": 2.7, "longest_run": "r²SCAN0 relaxation in a fixed cell for the elastic constants (3 atoms, 900 k-points, 2 steps): 2.2 min on 16 vCPUs (AMD EPYC)", "notes_on_the_results": {"notes": ["With 1,210 k-points on the coarse mesh in place of 900, the bulk and shear moduli are 255 and 258 GPa, and single strains' stiffnesses move by up to 2%."]}}, {"method": "r²SCANh, from the polycrystal's moduli", "program": "dft", "structure_from": "r²SCANh", "calculation": "small strains in a hybrid", "notes": ["The DFT code strained the relaxed crystal in r²SCANh. Its stresses are corrected for a coarse k-mesh by runs of r²SCAN."], "values": {"Debye temperature": 955}, "minus_measured": {"Debye temperature": 45}, "vCPU_hours": 2.9, "longest_run": "r²SCANh relaxation in a fixed cell for the elastic constants (3 atoms, 900 k-points, 2 steps): 2.1 min on 16 vCPUs (AMD EPYC)", "notes_on_the_results": {"notes": ["With 1,210 k-points on the coarse mesh in place of 900, the bulk and shear moduli are 248 and 245 GPa, and single strains' stiffnesses move by up to 1%."]}}]}, "notes_on_the_results": {"notes_on_several_methods": [{"methods": "all", "note": "r²SCAN has next to no gap there, so that correction is rough."}]}}